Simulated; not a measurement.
{"formula": "HgSe", "space_group": "F-43m", "property": "sound and Debye temperature", "units": {"Debye temperature": "K"}, "notes": ["The starting structure is a measured one from the Crystallography Open Database, with 2 atoms in the primitive cell.", "A method without structure_from relaxed the crystal itself. Its time sums all of its runs on this crystal, with any search of magnetic orders. A method with structure_from starts from that ground state, whose runs its time leaves out, and so does one with relaxed_again_from, which then relaxes the crystal by its own method. Runs on elements and free atoms, which many crystals share, are mostly left out too. Machines differ, so like runs' times can differ severalfold. K-points are counted before symmetry."], "notes_on_several_methods": [{"methods": ["B3LYP, from the polycrystal's moduli", "PBE0, from the polycrystal's moduli", "r²SCAN0, from the polycrystal's moduli", "r²SCANh, from the polycrystal's moduli"], "note": "With unscreened exchange a metal's shear constants may be further off."}], "caution": "Some of these results are doubtful; see the notes after them.", "measured": [{"quantity": "Debye temperature", "value": 151, "conditions": "from elastic constants at 0 K", "source": "Lehoczky et al., Physical Review, 1969"}], "calculated": {"the local density approximation": [{"method": "LDA, from the elastic constants", "program": "our DFT code", "structure_from": "LDA", "calculation": "Christoffel's equation for sound", "values": {"Debye temperature": 146}, "minus_measured": {"Debye temperature": -5}, "vCPU_hours": 0.16, "longest_run": "Our DFT code, LDA relaxation in a fixed cell for the elastic constants (2 atoms, 19×19×19 k-mesh, 3 steps): 18 s on 16 vCPUs (Intel Xeon)"}], "GGAs": [{"method": "AM05, from the elastic constants", "program": "VASP 6.6.1", "structure_from": "AM05", "calculation": "Christoffel's equation for sound", "values": {"Debye temperature": 150}, "minus_measured": {"Debye temperature": -1}}, {"method": "BLYP, from the elastic constants", "program": "our DFT code", "structure_from": "BLYP", "calculation": "Christoffel's equation for sound", "values": {"Debye temperature": 140}, "minus_measured": {"Debye temperature": -11}, "vCPU_hours": 0.24, "longest_run": "Our DFT code, BLYP relaxation in a fixed cell for the elastic constants (2 atoms, 18×18×18 k-mesh, 3 steps): 34 s on 16 vCPUs (Intel Xeon)"}, {"method": "PBE, from the elastic constants", "program": "our DFT code", "structure_from": "PBE", "calculation": "Christoffel's equation for sound", "values": {"Debye temperature": 143}, "minus_measured": {"Debye temperature": -8}, "vCPU_hours": 0.21, "longest_run": "Our DFT code, PBE relaxation in a fixed cell for the elastic constants (2 atoms, 19×19×19 k-mesh, 3 steps): 25 s on 16 vCPUs (Intel Xeon)"}, {"method": "PBEsol, from the elastic constants", "program": "our DFT code", "structure_from": "PBEsol", "calculation": "Christoffel's equation for sound", "values": {"Debye temperature": 144}, "minus_measured": {"Debye temperature": -7}, "vCPU_hours": 0.17, "longest_run": "Our DFT code, PBEsol relaxation in a fixed cell for the elastic constants (2 atoms, 19×19×19 k-mesh, 3 steps): 22 s on 16 vCPUs (Intel Xeon)"}, {"method": "revPBE, from the elastic constants", "program": "our DFT code", "structure_from": "revPBE", "calculation": "Christoffel's equation for sound", "values": {"Debye temperature": 143}, "minus_measured": {"Debye temperature": -8}, "vCPU_hours": 0.16, "longest_run": "Our DFT code, revPBE relaxation in a fixed cell for the elastic constants (2 atoms, 18×18×18 k-mesh, 3 steps): 19 s on 16 vCPUs (Intel Xeon)"}, {"method": "RPBE, from the elastic constants", "program": "our DFT code", "structure_from": "RPBE", "calculation": "Christoffel's equation for sound", "values": {"Debye temperature": 142}, "minus_measured": {"Debye temperature": -9}, "vCPU_hours": 0.16, "longest_run": "Our DFT code, RPBE relaxation in a fixed cell for the elastic constants (2 atoms, 18×18×18 k-mesh, 3 steps): 18 s on 16 vCPUs (Intel Xeon)"}], "GGAs with dispersion forces": [{"method": "BEEF-vdW, from the elastic constants", "program": "VASP 6.6.1", "structure_from": "BEEF-vdW", "calculation": "Christoffel's equation for sound", "values": {"Debye temperature": 130}, "minus_measured": {"Debye temperature": -21}}, {"method": "optB86b-vdW, from the elastic constants", "program": "VASP 6.6.1", "structure_from": "optB86b-vdW", "calculation": "Christoffel's equation for sound", "values": {"Debye temperature": 131}, "minus_measured": {"Debye temperature": -20}}, {"method": "optB88-vdW, from the elastic constants", "program": "VASP 6.6.1", "structure_from": "optB88-vdW", "calculation": "Christoffel's equation for sound", "values": {"Debye temperature": 129}, "minus_measured": {"Debye temperature": -22}}, {"method": "PBE+D3, from the elastic constants", "program": "our DFT code", "structure_from": "PBE+D3", "calculation": "Christoffel's equation for sound", "values": {"Debye temperature": 134}, "minus_measured": {"Debye temperature": -17}, "vCPU_hours": 0.42, "longest_run": "Our DFT code, PBE+D3 relaxation in a fixed cell for the elastic constants (2 atoms, 19×19×19 k-mesh, 3 steps): 72 s on 16 vCPUs (Intel Xeon)"}, {"method": "rev-vdW-DF2, from the elastic constants", "program": "VASP 6.6.1", "structure_from": "rev-vdW-DF2", "calculation": "Christoffel's equation for sound", "values": {"Debye temperature": 132}, "minus_measured": {"Debye temperature": -19}}, {"method": "revPBE+D3, from the elastic constants", "program": "our DFT code", "structure_from": "revPBE+D3", "calculation": "Christoffel's equation for sound", "values": {"Debye temperature": 125}, "minus_measured": {"Debye temperature": -26}, "vCPU_hours": 0.28, "longest_run": "Our DFT code, revPBE+D3 relaxation in a fixed cell for the elastic constants (2 atoms, 19×19×19 k-mesh, 3 steps): 45 s on 16 vCPUs (Intel Xeon)"}, {"method": "rVV10, from the elastic constants", "program": "VASP 6.6.1", "structure_from": "rVV10", "calculation": "Christoffel's equation for sound", "values": {"Debye temperature": 126}, "minus_measured": {"Debye temperature": -25}}, {"method": "vdW-DF-cx, from the elastic constants", "program": "VASP 6.6.1", "structure_from": "vdW-DF-cx", "calculation": "Christoffel's equation for sound", "values": {"Debye temperature": 132}, "minus_measured": {"Debye temperature": -19}}, {"method": "vdW-DF2, from the elastic constants", "program": "VASP 6.6.1", "structure_from": "vdW-DF2", "calculation": "Christoffel's equation for sound", "values": {"Debye temperature": 122}, "minus_measured": {"Debye temperature": -29}}, {"method": "vdW-DF3-opt2, from the elastic constants", "program": "VASP 6.6.1", "structure_from": "vdW-DF3-opt2", "calculation": "Christoffel's equation for sound", "values": {"Debye temperature": 132}, "minus_measured": {"Debye temperature": -19}}], "meta-GGAs": [{"method": "LAK, from the elastic constants", "program": "VASP 6.6.1", "structure_from": "LAK", "calculation": "Christoffel's equation for sound", "values": {"Debye temperature": 141}, "minus_measured": {"Debye temperature": -10}}, {"method": "MS2, from the elastic constants", "program": "VASP 6.6.1", "structure_from": "MS2", "calculation": "Christoffel's equation for sound", "values": {"Debye temperature": 139}, "minus_measured": {"Debye temperature": -12}}, {"method": "OFR2, from the elastic constants", "program": "VASP 6.6.1", "structure_from": "OFR2", "calculation": "Christoffel's equation for sound", "values": {"Debye temperature": 137}, "minus_measured": {"Debye temperature": -14}}, {"method": "revTPSS, from the elastic constants", "program": "VASP 6.6.1", "structure_from": "revTPSS", "calculation": "Christoffel's equation for sound", "values": {"Debye temperature": 137}, "minus_measured": {"Debye temperature": -14}}, {"method": "r²SCAN+D3, from the elastic constants", "program": "our DFT code", "structure_from": "r²SCAN+D3", "calculation": "Christoffel's equation for sound", "values": {"Debye temperature": 138}, "minus_measured": {"Debye temperature": -13}, "vCPU_hours": 0.32, "longest_run": "Our DFT code, r²SCAN+D3 relaxation in a fixed cell for the elastic constants (2 atoms, 19×19×19 k-mesh, 3 steps): 38 s on 16 vCPUs (Intel Xeon)"}, {"method": "r²SCAN+D4, from the elastic constants", "program": "our DFT code", "structure_from": "r²SCAN+D4", "calculation": "Christoffel's equation for sound", "values": {"Debye temperature": 139}, "minus_measured": {"Debye temperature": -12}, "vCPU_hours": 0.4, "longest_run": "Our DFT code, r²SCAN+D4 relaxation in a fixed cell for the elastic constants (2 atoms, 19×19×19 k-mesh, 3 steps): 45 s on 16 vCPUs (Intel Xeon)"}, {"method": "r²SCAN+rVV10, from the elastic constants", "program": "our DFT code", "structure_from": "r²SCAN+rVV10", "calculation": "Christoffel's equation for sound", "values": {"Debye temperature": 135}, "minus_measured": {"Debye temperature": -16}, "vCPU_hours": 0.6, "longest_run": "Our DFT code, r²SCAN+rVV10 relaxation in a fixed cell for the elastic constants (2 atoms, 19×19×19 k-mesh, 3 steps): 92 s on 16 vCPUs (Intel Xeon)"}, {"method": "r²SCAN, from the elastic constants", "program": "our DFT code", "structure_from": "r²SCAN", "calculation": "Christoffel's equation for sound", "values": {"Debye temperature": 141}, "minus_measured": {"Debye temperature": -10}, "vCPU_hours": 0.41, "longest_run": "Our DFT code, r²SCAN relaxation in a fixed cell for the elastic constants (2 atoms, 19×19×19 k-mesh, 3 steps): 54 s on 16 vCPUs (Intel Xeon)"}, {"method": "r²SCAN, from the elastic constants", "program": "VASP 6.6.1", "structure_from": "r²SCAN", "calculation": "Christoffel's equation for sound", "values": {"Debye temperature": 141}, "minus_measured": {"Debye temperature": -10}}, {"method": "SCAN, from the elastic constants", "program": "VASP 6.6.1", "structure_from": "SCAN", "calculation": "Christoffel's equation for sound", "values": {"Debye temperature": 143}, "minus_measured": {"Debye temperature": -8}}], "hybrid functionals": [{"method": "B3LYP, from the polycrystal's moduli", "program": "our DFT code", "structure_from": "B3LYP", "calculation": "small strains in a hybrid", "notes": ["Our DFT code strained the relaxed crystal in B3LYP. Its stresses are corrected for a coarse k-mesh by runs of r²SCAN."], "caution": "Some of these results are doubtful; see the notes after them.", "values": {"Debye temperature": 154}, "minus_measured": {"Debye temperature": 3}, "vCPU_hours": 2.3, "longest_run": "Our DFT code, B3LYP relaxation in a fixed cell for the elastic constants (2 atoms, 9×9×9 k-mesh, 1 step): 2.0 min on 16 vCPUs (Intel Xeon)", "notes_on_the_results": {"notes": ["With 1,000 k-points on the coarse mesh in place of 729, the bulk and shear moduli are 42.5 and 15.7 GPa, and single strains' stiffnesses move by up to 1%."]}}, {"method": "HSE06+D3, from the polycrystal's moduli", "program": "our DFT code", "structure_from": "HSE06+D3", "calculation": "small strains in HSE06", "notes": ["Our DFT code strained the relaxed crystal in HSE06+D3. Its stresses are corrected for a coarse k-mesh by runs of r²SCAN+rVV10."], "caution": "Some of these results are doubtful; see the notes after them.", "values": {"Debye temperature": 148}, "minus_measured": {"Debye temperature": -3}, "vCPU_hours": 2.4, "longest_run": "Our DFT code, HSE06+D3 relaxation in a fixed cell for the elastic constants (2 atoms, 9×9×9 k-mesh, 4 steps): 2.9 min on 16 vCPUs (Intel Xeon)", "notes_on_the_results": {"notes": ["With 1,000 k-points on the coarse mesh in place of 729, the bulk and shear moduli are 57.8 and 14.8 GPa, and single strains' stiffnesses move by up to 1%."]}}, {"method": "HSE06, from the polycrystal's moduli", "program": "our DFT code", "structure_from": "HSE06", "calculation": "small strains in HSE06", "notes": ["Our DFT code strained the relaxed crystal in HSE06. Its stresses are corrected for a coarse k-mesh by runs of r²SCAN."], "caution": "Some of these results are doubtful; see the notes after them.", "values": {"Debye temperature": 156}, "minus_measured": {"Debye temperature": 5}, "vCPU_hours": 4.5, "longest_run": "Our DFT code, HSE06 relaxation in a fixed cell for the elastic constants (2 atoms, 9×9×9 k-mesh, 4 steps): 6.4 min on 16 vCPUs (Intel Xeon)", "notes_on_the_results": {"notes": ["With 1,000 k-points on the coarse mesh in place of 729, the bulk and shear moduli are 50.7 and 16.3 GPa, and single strains' stiffnesses move by up to 1%."]}}, {"method": "HSEsol, from the polycrystal's moduli", "program": "our DFT code", "structure_from": "HSEsol", "calculation": "small strains in a hybrid", "notes": ["Our DFT code strained the relaxed crystal in HSEsol. Its stresses are corrected for a coarse k-mesh by runs of r²SCAN."], "caution": "Some of these results are doubtful; see the notes after them.", "values": {"Debye temperature": 157}, "minus_measured": {"Debye temperature": 6}, "vCPU_hours": 2.2, "longest_run": "Our DFT code, HSEsol relaxation in a fixed cell for the elastic constants (2 atoms, 9×9×9 k-mesh, 4 steps): 2.2 min on 16 vCPUs (AMD EPYC)", "notes_on_the_results": {"notes": ["With 1,000 k-points on the coarse mesh in place of 729, the bulk and shear moduli are 56.4 and 16.7 GPa, and single strains' stiffnesses move by up to 1%."]}}, {"method": "PBE0, from the polycrystal's moduli", "program": "our DFT code", "structure_from": "PBE0", "calculation": "small strains in a hybrid", "notes": ["Our DFT code strained the relaxed crystal in PBE0. Its stresses are corrected for a coarse k-mesh by runs of r²SCAN."], "caution": "Some of these results are doubtful; see the notes after them.", "values": {"Debye temperature": 156}, "minus_measured": {"Debye temperature": 5}, "vCPU_hours": 3.4, "longest_run": "Our DFT code, PBE0 relaxation in a fixed cell for the elastic constants (2 atoms, 9×9×9 k-mesh, 4 steps): 5.0 min on 16 vCPUs (Intel Xeon)", "notes_on_the_results": {"notes": ["With 1,000 k-points on the coarse mesh in place of 729, the bulk and shear moduli are 51.2 and 16.4 GPa, and single strains' stiffnesses move by up to 1%."]}}, {"method": "r²SCAN0, from the polycrystal's moduli", "program": "our DFT code", "structure_from": "r²SCAN0", "calculation": "small strains in a hybrid", "notes": ["Our DFT code strained the relaxed crystal in r²SCAN0. Its stresses are corrected for a coarse k-mesh by runs of r²SCAN."], "caution": "Some of these results are doubtful; see the notes after them.", "values": {"Debye temperature": 155}, "minus_measured": {"Debye temperature": 4}, "vCPU_hours": 3.5, "longest_run": "Our DFT code, r²SCAN0 relaxation in a fixed cell for the elastic constants (2 atoms, 9×9×9 k-mesh, 4 steps): 6.7 min on 16 vCPUs (Intel Xeon)", "notes_on_the_results": {"notes": ["With 1,000 k-points on the coarse mesh in place of 729, the bulk and shear moduli are 55.3 and 16.1 GPa, and single strains' stiffnesses move by up to 1%."]}}, {"method": "r²SCANh, from the polycrystal's moduli", "program": "our DFT code", "structure_from": "r²SCANh", "calculation": "small strains in a hybrid", "notes": ["Our DFT code strained the relaxed crystal in r²SCANh. Its stresses are corrected for a coarse k-mesh by runs of r²SCAN."], "caution": "Some of these results are doubtful; see the notes after them.", "values": {"Debye temperature": 148}, "minus_measured": {"Debye temperature": -3}, "vCPU_hours": 2.5, "longest_run": "Our DFT code, r²SCANh relaxation in a fixed cell for the elastic constants (2 atoms, 9×9×9 k-mesh, 2 steps): 2.0 min on 16 vCPUs (Intel Xeon)", "notes_on_the_results": {"notes": ["With 1,000 k-points on the coarse mesh in place of 729, the bulk and shear moduli are 52.3 and 14.6 GPa, and single strains' stiffnesses move by up to 1%."]}}]}, "notes_on_the_results": {"notes_on_several_methods": [{"methods": ["B3LYP, from the polycrystal's moduli", "HSE06+D3, from the polycrystal's moduli", "HSE06, from the polycrystal's moduli", "HSEsol, from the polycrystal's moduli", "PBE0, from the polycrystal's moduli", "r²SCAN0, from the polycrystal's moduli", "r²SCANh, from the polycrystal's moduli"], "note": "r²SCAN has next to no gap there, so that correction is rough."}]}}